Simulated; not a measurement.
{"formula": "YIr", "space_group": "Pm-3m", "property": "formation and cohesive energy", "units": {"formation energy": "eV per atom", "cohesive energy": "eV per atom"}, "notes": ["A measured enthalpy of formation is usually for about 298 K, and from the elements in their standard states. It includes zero-point motion and the heat that the compound and its elements take up from 0 K, which a calculated formation energy leaves out.", "The measured volume is a single paper's, mostly at room temperature, and other papers' can differ from it by 1 or 2%.", "The starting structure is a measured one from the Crystallography Open Database, with 2 atoms in the primitive cell.", "Each ground state has the lowest of a few collinear magnetic orders, which needn't be the real crystal's.", "A method without structure_from relaxed the crystal itself. Its time sums all of its runs on this crystal, with any search of magnetic orders. A method with structure_from starts from that ground state, whose runs its time leaves out, and so does one with relaxed_again_from, which then relaxes the crystal by its own method. Runs on elements and free atoms, which many crystals share, are mostly left out too. Machines differ, so like runs' times can differ severalfold. K-points are counted before symmetry."], "notes_on_several_methods": [{"methods": ["r²SCAN", "r²SCAN, corrected for spin–orbit coupling"], "note": "Its formation energy is from hcp Y (space group P6_3/mmc, ferromagnetic in r²SCAN, unlike the real metal; the moments lower it by about 40 meV per atom) and fcc Ir (space group Fm-3m)."}], "measured": [{"quantity": "enthalpy of formation", "value": -0.683, "conditions": "give or take 0.039, by direct-synthesis calorimetry, taken here to be of the form with space group Pm-3m", "source": "Selhaoui and Kleppa, Journal de Chimie Physique et de Physico-Chimie Biologique, 1993"}, {"quantity": "cohesive energy", "value": 6.31, "conditions": "as an enthalpy, which we made from the first enthalpy of formation above and the elements' measured enthalpies of atomisation at 298 K", "source": "for the elements, Li, A Compendium of Geochemistry, 2000, Table I-2, mostly from the NBS tables of 1982", "remark": "Vibrations, and the free atoms' spin–orbit coupling, usually put such a value below the cohesive energy that is calculated without them, most of all with light or with heavy elements."}], "calculated": {"learned potentials": [{"method": "MACE-MPA-0 (a learned potential that was trained on PBE), at its own relaxed structure and not DFT's", "program": "UPET 0.3.1; MACE 0.3.16; ASE 3.30", "values": {"formation energy": -0.782}, "minus_measured": {"formation energy": -0.099}, "vCPU_hours": 0.33, "longest_run": "The learned potentials MACE-MPA-0, PET-MAD, PET-OMat and PET-OMATPES, relaxation in each (70 atoms): 44 s on 4 vCPUs (AMD EPYC)", "time_is_shared_with": ["PET-OMATPES", "PET-OMat"]}, {"method": "PET-OMat (a learned potential that was trained on PBE), at its own relaxed structure and not DFT's", "program": "UPET 0.3.1; MACE 0.3.16; ASE 3.30", "values": {"formation energy": -0.813}, "minus_measured": {"formation energy": -0.13}, "vCPU_hours": 0.33, "longest_run": "The learned potentials MACE-MPA-0, PET-MAD, PET-OMat and PET-OMATPES, relaxation in each (70 atoms): 44 s on 4 vCPUs (AMD EPYC)", "time_is_shared_with": ["PET-OMATPES", "MACE-MPA-0"]}, {"method": "PET-OMATPES (a learned potential that was trained on r²SCAN), at its own relaxed structure and not DFT's", "program": "UPET 0.3.1; MACE 0.3.16; ASE 3.30", "values": {"formation energy": -0.914}, "minus_measured": {"formation energy": -0.231}, "vCPU_hours": 0.33, "longest_run": "The learned potentials MACE-MPA-0, PET-MAD, PET-OMat and PET-OMATPES, relaxation in each (70 atoms): 44 s on 4 vCPUs (AMD EPYC)", "time_is_shared_with": ["PET-OMat", "MACE-MPA-0"]}], "the local density approximation": [{"method": "LDA", "program": "our DFT code", "notes": ["Its PAW files were made for PBE, and in tests two programs' LDA formation energies typically differed by 0.01 eV per atom, and by 0.02 in oxides."], "values": {"formation energy": -0.787}, "minus_measured": {"formation energy": -0.104}, "volume_above_measured_percent": -3.7, "magnetic_order": "none", "vCPU_hours": 0.043, "longest_run": "Our DFT code, LDA single point with band energies (2 atoms, 1,372 k-points, bands at 204 k-points): 8 s on 4 vCPUs (Intel Xeon)"}], "GGAs": [{"method": "BLYP", "program": "our DFT code", "values": {"formation energy": -1.001}, "minus_measured": {"formation energy": -0.318}, "volume_above_measured_percent": 7.6, "magnetic_order": "none", "vCPU_hours": 0.1, "longest_run": "Our DFT code, BLYP relaxation (2 atoms, 2,916 k-points, spin-polarised, 5 steps): 14 s on 4 vCPUs (Intel Xeon)"}, {"method": "PBE", "program": "VASP 6.6.1", "values": {"formation energy": -0.793}, "minus_measured": {"formation energy": -0.11}, "volume_above_measured_percent": 2.8, "magnetic_order": "none"}, {"method": "PBE", "program": "our DFT code", "values": {"formation energy": -0.786}, "minus_measured": {"formation energy": -0.103}, "volume_above_measured_percent": 2.8, "magnetic_order": "none", "vCPU_hours": 0.064, "longest_run": "Our DFT code, PBE relaxation (2 atoms, 5,324 k-points, 4 steps): 12 s on 4 vCPUs (Intel Xeon)"}, {"method": "PBEsol", "program": "our DFT code", "values": {"formation energy": -0.749}, "minus_measured": {"formation energy": -0.066}, "volume_above_measured_percent": -1.3, "magnetic_order": "none", "vCPU_hours": 0.063, "longest_run": "Our DFT code, PBEsol relaxation (2 atoms, 2,916 k-points, spin-polarised, 5 steps): 13 s on 4 vCPUs (Intel Xeon)"}, {"method": "PBEsol", "program": "VASP 6.6.1", "values": {"formation energy": -0.749}, "minus_measured": {"formation energy": -0.066}, "volume_above_measured_percent": -1.3, "magnetic_order": "none"}, {"method": "revPBE", "program": "our DFT code", "values": {"formation energy": -0.778}, "minus_measured": {"formation energy": -0.095}, "volume_above_measured_percent": 4.4, "magnetic_order": "none", "vCPU_hours": 0.063, "longest_run": "Our DFT code, revPBE relaxation (2 atoms, 2,916 k-points, spin-polarised, 5 steps): 14 s on 4 vCPUs (Intel Xeon)"}, {"method": "RPBE", "program": "our DFT code", "values": {"formation energy": -0.775}, "minus_measured": {"formation energy": -0.092}, "volume_above_measured_percent": 5.1, "magnetic_order": "none", "vCPU_hours": 0.061, "longest_run": "Our DFT code, RPBE relaxation (2 atoms, 2,916 k-points, spin-polarised, 5 steps): 14 s on 4 vCPUs (Intel Xeon)"}], "GGAs with dispersion forces": [{"method": "BEEF-vdW", "program": "VASP 6.6.1", "values": {"formation energy": -0.839}, "minus_measured": {"formation energy": -0.156}, "volume_above_measured_percent": 3.9, "magnetic_order": "none"}, {"method": "optB86b-vdW", "program": "VASP 6.6.1", "values": {"formation energy": -0.834}, "minus_measured": {"formation energy": -0.151}, "volume_above_measured_percent": 0.6, "magnetic_order": "none"}, {"method": "PBE+D3", "program": "our DFT code", "values": {"formation energy": -0.79}, "minus_measured": {"formation energy": -0.107}, "volume_above_measured_percent": -0.6, "magnetic_order": "none", "vCPU_hours": 0.053, "longest_run": "Our DFT code, PBE+D3 relaxation (2 atoms, 2,916 k-points, spin-polarised, 5 steps): 11 s on 4 vCPUs (Intel Xeon)"}, {"method": "rev-vdW-DF2", "program": "VASP 6.6.1", "values": {"formation energy": -0.835}, "minus_measured": {"formation energy": -0.152}, "volume_above_measured_percent": 0.8, "magnetic_order": "none"}, {"method": "revPBE+D3", "program": "our DFT code", "values": {"formation energy": -0.773}, "minus_measured": {"formation energy": -0.09}, "volume_above_measured_percent": -1.9, "magnetic_order": "none", "vCPU_hours": 0.063, "longest_run": "Our DFT code, revPBE+D3 relaxation (2 atoms, 2,916 k-points, spin-polarised, 5 steps): 11 s on 4 vCPUs (Intel Xeon)"}, {"method": "rVV10", "program": "VASP 6.6.1", "values": {"formation energy": -0.846}, "minus_measured": {"formation energy": -0.163}, "volume_above_measured_percent": 5.3, "magnetic_order": "none"}, {"method": "vdW-DF2", "program": "VASP 6.6.1", "values": {"formation energy": -1.04}, "minus_measured": {"formation energy": -0.357}, "volume_above_measured_percent": 10.7, "magnetic_order": "none"}, {"method": "vdW-DF3-opt2", "program": "VASP 6.6.1", "values": {"formation energy": -0.836}, "minus_measured": {"formation energy": -0.153}, "volume_above_measured_percent": 0.5, "magnetic_order": "none"}, {"method": "BEEF-vdW, with its ensemble's spread", "program": "VASP 6.6.1", "relaxed_again_from": "r²SCAN", "uncertainty_of_the_calculation": {"formation energy": 0.22}, "values": {"formation energy": -0.841}, "minus_measured": {"formation energy": -0.158}}], "meta-GGAs": [{"method": "LAK", "program": "VASP 6.6.1", "notes": ["Its formation energy is from hcp Y (space group P6_3/mmc, ferromagnetic in LAK, unlike the real metal) and fcc Ir (space group Fm-3m)."], "values": {"formation energy": -0.915}, "minus_measured": {"formation energy": -0.232}, "volume_above_measured_percent": 6.7, "magnetic_order": "antiferromagnetic"}, {"method": "MS2", "program": "VASP 6.6.1", "notes": ["Its formation energy is from hcp Y (space group P6_3/mmc, ferromagnetic in MS2, unlike the real metal) and fcc Ir (space group Fm-3m)."], "values": {"formation energy": -0.681}, "minus_measured": {"formation energy": 0.002}, "volume_above_measured_percent": 0.1, "magnetic_order": "none"}, {"method": "revTPSS", "program": "VASP 6.6.1", "notes": ["In our tests this functional took one or more elements, which it isn't run on, to energies that seem too low by over 0.1 eV per atom. A compound could do the same."], "values": {"formation energy": -0.687}, "minus_measured": {"formation energy": -0.004}, "volume_above_measured_percent": -0.3, "magnetic_order": "none"}, {"method": "r²SCAN", "program": "our DFT code", "values": {"formation energy": -0.863, "cohesive energy": 6.48}, "minus_measured": {"formation energy": -0.18, "cohesive energy": 0.17}, "volume_above_measured_percent": 1.5, "magnetic_order": "antiferromagnetic, undecided", "vCPU_hours": 0.53, "longest_run": "Our DFT code, r²SCAN single point with band energies (4 atoms, 2,744 k-points, bands at 64 k-points, spin-polarised): 38 s on 4 vCPUs (Intel Xeon)"}, {"method": "r²SCAN", "program": "VASP 6.6.1", "values": {"formation energy": -0.864, "cohesive energy": 6.48}, "minus_measured": {"formation energy": -0.181, "cohesive energy": 0.17}, "volume_above_measured_percent": 1.6, "magnetic_order": "antiferromagnetic, undecided"}, {"method": "r²SCAN", "program": "ABINIT 10.8.3", "values": {"formation energy": -0.882}, "minus_measured": {"formation energy": -0.199}, "volume_above_measured_percent": 1.5, "magnetic_order": "antiferromagnetic, undecided"}, {"method": "r²SCAN+D3", "program": "our DFT code", "notes": ["Its formation energy is from hcp Y (space group P6_3/mmc, ferromagnetic in r²SCAN+D3, unlike the real metal; the moments lower it by about 40 meV per atom) and fcc Ir (space group Fm-3m)."], "values": {"formation energy": -0.867}, "minus_measured": {"formation energy": -0.184}, "volume_above_measured_percent": 0.0, "magnetic_order": "antiferromagnetic, undecided", "vCPU_hours": 0.48, "longest_run": "Our DFT code, r²SCAN+D3 single point with band energies (4 atoms, 2,744 k-points, bands at 61 k-points, spin-polarised): 38 s on 4 vCPUs (Intel Xeon)"}, {"method": "r²SCAN+D4", "program": "our DFT code", "notes": ["Its formation energy is from hcp Y (space group P6_3/mmc, ferromagnetic in r²SCAN+D4, unlike the real metal; the moments lower it by about 40 meV per atom) and fcc Ir (space group Fm-3m)."], "values": {"formation energy": -0.861}, "minus_measured": {"formation energy": -0.178}, "volume_above_measured_percent": 0.5, "magnetic_order": "antiferromagnetic, undecided", "vCPU_hours": 0.5, "longest_run": "Our DFT code, r²SCAN+D4 single point (8 atoms, 432 k-points, spin-polarised, light settings): 36 s on 4 vCPUs (Intel Xeon)"}, {"method": "r²SCAN+rVV10", "program": "our DFT code", "notes": ["Its formation energy is from hcp Y (space group P6_3/mmc, ferromagnetic in r²SCAN+rVV10, unlike the real metal; the moments lower it by about 40 meV per atom) and fcc Ir (space group Fm-3m)."], "values": {"formation energy": -0.841, "cohesive energy": 6.81}, "minus_measured": {"formation energy": -0.158, "cohesive energy": 0.5}, "volume_above_measured_percent": 0.4, "magnetic_order": "antiferromagnetic, undecided", "vCPU_hours": 0.58, "longest_run": "Our DFT code, r²SCAN+rVV10 single point (8 atoms, 432 k-points, spin-polarised, light settings): 38 s on 4 vCPUs (Intel Xeon)"}, {"method": "SCAN", "program": "VASP 6.6.1", "notes": ["Its formation energy is from hcp Y (space group P6_3/mmc, ferromagnetic in SCAN, unlike the real metal) and fcc Ir (space group Fm-3m)."], "values": {"formation energy": -0.938}, "minus_measured": {"formation energy": -0.255}, "volume_above_measured_percent": -0.2, "magnetic_order": "ferromagnetic, too faint to trust"}, {"method": "r²SCAN+rVV10, corrected for spin–orbit coupling", "program": "our DFT code", "structure_from": "r²SCAN+rVV10", "spin_orbit_shift_from": {"formation energy": "r²SCAN+rVV10+SOC in our DFT code", "cohesive energy": "r²SCAN+rVV10+SOC in our DFT code"}, "notes": ["Its formation energy is from hcp Y (space group P6_3/mmc, ferromagnetic in r²SCAN+rVV10, unlike the real metal; the moments lower it by about 40 meV per atom) and fcc Ir (space group Fm-3m)."], "values": {"formation energy": -0.816, "cohesive energy": 6.4}, "minus_measured": {"formation energy": -0.133, "cohesive energy": 0.09}, "vCPU_hours": 0.46, "longest_run": "Our DFT code, r²SCAN+rVV10+SOC single point with density of states (4 atoms, 1,728 k-points): 58 s on 16 vCPUs (AMD EPYC)"}, {"method": "r²SCAN, corrected for spin–orbit coupling", "program": "our DFT code", "structure_from": "r²SCAN", "spin_orbit_shift_from": {"formation energy": "r²SCAN+SOC in our DFT code", "cohesive energy": "r²SCAN+SOC in our DFT code"}, "values": {"formation energy": -0.837, "cohesive energy": 6.07}, "minus_measured": {"formation energy": -0.154, "cohesive energy": -0.24}, "vCPU_hours": 0.8, "longest_run": "Our DFT code, r²SCAN+SOC single point with density of states (4 atoms, 1,728 k-points): 1.9 min on 16 vCPUs (Intel Xeon)"}], "hybrid functionals": [{"method": "B3LYP", "program": "our DFT code", "notes": ["Its formation energy is from hcp Y (space group P6_3/mmc, antiferromagnetic in the lowest state that our search found in B3LYP, unlike the real metal) and fcc Ir (space group Fm-3m)."], "values": {"formation energy": -1.122}, "minus_measured": {"formation energy": -0.439}, "volume_above_measured_percent": 4.9, "magnetic_order": "antiferromagnetic, undecided", "vCPU_hours": 10, "longest_run": "Our DFT code, B3LYP relaxation (4 atoms, 512 k-points, spin-polarised, 5 steps): 18 min on 16 vCPUs (AMD EPYC)"}, {"method": "HSE06", "program": "our DFT code", "notes": ["Its formation energy is from hcp Y (space group P6_3/mmc, ferromagnetic in the lowest state that our search found in HSE06, unlike the real metal; the moments lower it by about 50 meV per atom) and fcc Ir (space group Fm-3m)."], "values": {"formation energy": -0.894}, "minus_measured": {"formation energy": -0.211}, "volume_above_measured_percent": 0.8, "magnetic_order": "antiferromagnetic, undecided", "vCPU_hours": 4.8, "longest_run": "Our DFT code, HSE06 relaxation (4 atoms, 512 k-points, spin-polarised, 4 steps): 8.1 min on 16 vCPUs (Intel Xeon)"}, {"method": "HSE06", "program": "VASP 6.6.1", "notes": ["Its formation energy is from hcp Y (space group P6_3/mmc, ferromagnetic in the lowest state that our search found in HSE06, unlike the real metal; the moments lower it by about 50 meV per atom) and fcc Ir (space group Fm-3m)."], "values": {"formation energy": -0.758}, "minus_measured": {"formation energy": -0.075}, "volume_above_measured_percent": 2.7, "magnetic_order": "antiferromagnetic, undecided", "notes_on_the_results": {"notes": ["Its relaxed structure has space group P4/mmm."]}}, {"method": "HSE06+D3", "program": "our DFT code", "notes": ["Its formation energy is from hcp Y (space group P6_3/mmc, antiferromagnetic in the lowest state that our search found in HSE06+D3, unlike the real metal) and fcc Ir (space group Fm-3m)."], "values": {"formation energy": -0.94}, "minus_measured": {"formation energy": -0.257}, "volume_above_measured_percent": -3.9, "magnetic_order": "antiferromagnetic, undecided", "vCPU_hours": 6.9, "longest_run": "Our DFT code, HSE06+D3 relaxation (4 atoms, 512 k-points, spin-polarised, 6 steps): 11 min on 16 vCPUs (AMD EPYC)"}, {"method": "HSEsol", "program": "our DFT code", "notes": ["Its formation energy is from hcp Y (space group P6_3/mmc, ferromagnetic in the lowest state that our search found in HSEsol, unlike the real metal) and fcc Ir (space group Fm-3m)."], "values": {"formation energy": -0.89}, "minus_measured": {"formation energy": -0.207}, "volume_above_measured_percent": -1.8, "magnetic_order": "antiferromagnetic, undecided", "vCPU_hours": 8.1, "longest_run": "Our DFT code, HSEsol relaxation (4 atoms, 512 k-points, spin-polarised, 6 steps): 17 min on 16 vCPUs (AMD EPYC)"}, {"method": "r²SCAN0", "program": "our DFT code", "notes": ["Its formation energy is from hcp Y (space group P6_3/mmc, antiferromagnetic in the lowest state that our search found in r²SCAN0, unlike the real metal) and fcc Ir (space group Fm-3m)."], "values": {"formation energy": -1.002}, "minus_measured": {"formation energy": -0.319}, "volume_above_measured_percent": 0.8, "magnetic_order": "antiferromagnetic, undecided", "vCPU_hours": 6.9, "longest_run": "Our DFT code, r²SCAN0 relaxation (4 atoms, 512 k-points, spin-polarised, 5 steps): 16 min on 16 vCPUs (AMD EPYC)"}, {"method": "r²SCANh", "program": "our DFT code", "notes": ["Its formation energy is from hcp Y (space group P6_3/mmc, ferromagnetic in the lowest state that our search found in r²SCANh, unlike the real metal; the moments lower it by about 75 meV per atom) and fcc Ir (space group Fm-3m)."], "values": {"formation energy": -0.916}, "minus_measured": {"formation energy": -0.233}, "volume_above_measured_percent": 1.2, "magnetic_order": "antiferromagnetic, undecided", "vCPU_hours": 3.2, "longest_run": "Our DFT code, r²SCANh relaxation (4 atoms, 512 k-points, spin-polarised, 4 steps): 7.2 min on 16 vCPUs (AMD EPYC)"}, {"method": "HSE06, corrected for spin–orbit coupling", "program": "our DFT code", "structure_from": "HSE06", "spin_orbit_shift_from": {"formation energy": "r²SCAN+SOC in our DFT code"}, "notes": ["Its formation energy is from hcp Y (space group P6_3/mmc, ferromagnetic in the lowest state that our search found in HSE06, unlike the real metal; the moments lower it by about 50 meV per atom) and fcc Ir (space group Fm-3m)."], "values": {"formation energy": -0.868}, "minus_measured": {"formation energy": -0.185}, "vCPU_hours": 0.21, "longest_run": "Our DFT code, r²SCAN+SOC single point with density of states (4 atoms, 1,728 k-points): 47 s on 16 vCPUs (AMD EPYC)"}], "the RPA": [{"method": "RPA", "program": "VASP 6.6.1", "structure_from": "r²SCAN", "magnetic_order_of_its_ground_state": "antiferromagnetic, undecided", "uncertainty_of_the_calculation": {"formation energy": 0.03, "cohesive energy": 0.19}, "notes": ["The RPA's orbitals, r²SCAN's and not PBEsol's, were chosen here partly because they matched measured energies and volumes slightly better, in tests that may have included this crystal."], "values": {"formation energy": -0.84, "cohesive energy": 6.6}, "minus_measured": {"formation energy": -0.16, "cohesive energy": 0.29}}]}, "without_a_value": [{"methods": ["PBE0 in our DFT code"], "why": "It gave no result. The electrons lost their state as the crystal relaxed in PBE0."}, {"methods": ["AM05 in VASP"], "why": "Our set-up doesn't run it."}, {"methods": ["optB88-vdW in VASP"], "why": "Our set-up doesn't run it."}, {"methods": ["vdW-DF-cx in VASP"], "why": "It gave no result. The electrons did not reach self-consistency."}, {"methods": ["r²SCAN-L in VASP"], "why": "Our set-up doesn't run it."}, {"methods": ["OFR2 in VASP"], "why": "Our set-up doesn't run it."}, {"methods": ["AFQMC on cohesion, on r²SCAN in our DFT code"], "why": "Our set-up doesn't run it: As it's set up here, AFQMC walks closed shells at one k-point, so it takes only an insulator without moments, and this crystal isn't one."}, {"methods": ["diffusion Monte Carlo on cohesion, on r²SCAN in our DFT code"], "why": "Our set-up doesn't run it: As it's set up here, diffusion Monte Carlo takes only an insulator without moments, and this crystal isn't one."}]}